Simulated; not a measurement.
{"formula": "NaOsO3", "space_group": "Pnma", "property": "sound and Debye temperature", "units": {"Debye temperature": "K"}, "notes": ["The starting structure is a calculated one from the Materials Project, with 20 atoms in the primitive cell.", "Each ground state has the lowest of a few collinear magnetic orders, which needn't be the real crystal's.", "A method without structure_from relaxed the crystal itself. Its time sums all of its runs on this crystal, with any search of magnetic orders. A method with structure_from starts from that ground state, whose runs its time leaves out, and so does one with relaxed_again_from, which then relaxes the crystal by its own method. Runs on elements and free atoms, which many crystals share, are mostly left out too. Machines differ, so like runs' times can differ severalfold. K-points are counted before symmetry."], "measured": [{"quantity": "Debye temperature", "value": 462, "conditions": "from the low-temperature heat capacity, on a compressed powder", "source": "Shi et al., arXiv:0910.4722, 2009"}], "calculated": {"hybrid functionals": [{"method": "B3LYP, from the polycrystal's moduli", "program": "dft", "structure_from": "B3LYP", "calculation": "small strains in a hybrid", "magnetic_order_of_its_ground_state": "antiferromagnetic", "notes": ["The DFT code strained the relaxed crystal in B3LYP. Its stresses aren't corrected for its coarse k-mesh, since we make no such correction for a magnetic insulator."], "values": {"Debye temperature": 528}, "minus_measured": {"Debye temperature": 66}, "vCPU_hours": 2.8, "longest_run": "B3LYP relaxation in a fixed cell for the elastic constants (20 atoms, 32 k-points, spin-polarised, 4 steps): 2.9 min on 16 vCPUs (Intel Xeon)"}, {"method": "HSE06+D3, from the polycrystal's moduli", "program": "dft", "structure_from": "HSE06+D3", "calculation": "small strains in HSE06", "magnetic_order_of_its_ground_state": "antiferromagnetic", "notes": ["The DFT code strained the relaxed crystal in HSE06+D3. Its stresses aren't corrected for its coarse k-mesh, since we make no such correction for a magnetic insulator."], "values": {"Debye temperature": 544}, "minus_measured": {"Debye temperature": 82}, "vCPU_hours": 1.8, "longest_run": "HSE06+D3 relaxation in a fixed cell for the elastic constants (20 atoms, 32 k-points, spin-polarised, 4 steps): 75 s on 16 vCPUs (AMD EPYC)"}, {"method": "HSE06, from the polycrystal's moduli", "program": "dft", "structure_from": "HSE06", "calculation": "small strains in HSE06", "magnetic_order_of_its_ground_state": "antiferromagnetic", "notes": ["The DFT code strained the relaxed crystal in HSE06. Its stresses aren't corrected for its coarse k-mesh, since we make no such correction for a magnetic insulator."], "values": {"Debye temperature": 539}, "minus_measured": {"Debye temperature": 77}, "vCPU_hours": 1.8, "longest_run": "HSE06 relaxation in a fixed cell for the elastic constants (20 atoms, 32 k-points, spin-polarised, 4 steps): 78 s on 16 vCPUs (AMD EPYC)"}, {"method": "HSEsol, from the polycrystal's moduli", "program": "dft", "structure_from": "HSEsol", "calculation": "small strains in a hybrid", "magnetic_order_of_its_ground_state": "antiferromagnetic", "notes": ["The DFT code strained the relaxed crystal in HSEsol. Its stresses aren't corrected for its coarse k-mesh, since we make no such correction for a magnetic insulator."], "values": {"Debye temperature": 542}, "minus_measured": {"Debye temperature": 80}, "vCPU_hours": 17, "longest_run": "HSEsol relaxation in a fixed cell for the elastic constants (20 atoms, 32 k-points, spin-polarised, 6 steps): 21 min on 16 vCPUs (Intel Xeon)"}, {"method": "PBE0, from the polycrystal's moduli", "program": "dft", "structure_from": "PBE0", "calculation": "small strains in a hybrid", "magnetic_order_of_its_ground_state": "antiferromagnetic", "notes": ["The DFT code strained the relaxed crystal in PBE0. Its stresses aren't corrected for its coarse k-mesh, since we make no such correction for a magnetic insulator."], "values": {"Debye temperature": 540}, "minus_measured": {"Debye temperature": 78}, "vCPU_hours": 2.6, "longest_run": "PBE0 relaxation in a fixed cell for the elastic constants (20 atoms, 32 k-points, spin-polarised, 4 steps): 1.8 min on 16 vCPUs (AMD EPYC)"}, {"method": "r²SCAN0, from the polycrystal's moduli", "program": "dft", "structure_from": "r²SCAN0", "calculation": "small strains in a hybrid", "magnetic_order_of_its_ground_state": "antiferromagnetic", "notes": ["The DFT code strained the relaxed crystal in r²SCAN0. Its stresses aren't corrected for its coarse k-mesh, since we make no such correction for a magnetic insulator."], "values": {"Debye temperature": 553}, "minus_measured": {"Debye temperature": 91}, "vCPU_hours": 2.4, "longest_run": "r²SCAN0 relaxation in a fixed cell for the elastic constants (20 atoms, 32 k-points, spin-polarised, 4 steps): 87 s on 16 vCPUs (AMD EPYC)"}, {"method": "r²SCANh, from the polycrystal's moduli", "program": "dft", "structure_from": "r²SCANh", "calculation": "small strains in a hybrid", "magnetic_order_of_its_ground_state": "antiferromagnetic", "notes": ["The DFT code strained the relaxed crystal in r²SCANh. Its stresses aren't corrected for its coarse k-mesh, since we make no such correction for a magnetic insulator."], "values": {"Debye temperature": 537}, "minus_measured": {"Debye temperature": 75}, "vCPU_hours": 2.3, "longest_run": "r²SCANh relaxation in a fixed cell for the elastic constants (20 atoms, 32 k-points, spin-polarised, 4 steps): 2.1 min on 16 vCPUs (Intel Xeon)"}]}}